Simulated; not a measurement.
{"formula": "Li2O", "space_group": "Fm-3m", "property": "thermal expansion", "units": {"mean linear thermal expansion": "10⁻⁶/K"}, "notes": ["The starting structure is a measured one from the Crystallography Open Database, with 3 atoms in the primitive cell.", "A method without structure_from relaxed the crystal itself. Its time sums all of its runs on this crystal, with any search of magnetic orders. A method with structure_from starts from that ground state, whose runs its time leaves out, and so does one with relaxed_again_from, which then relaxes the crystal by its own method. Runs on elements and free atoms, which many crystals share, are mostly left out too. Machines differ, so like runs' times can differ severalfold. K-points are counted before symmetry."], "measured": [{"quantity": "mean linear thermal expansion", "value": 33.6, "conditions": "a mean coefficient, from 300 to 1,280 K", "source": "quoted by Kobayashi et al., arXiv:2412.11518, 2024"}], "calculated": {"learned potentials": [{"method": "PET-MAD, quasi-harmonic to first order, on a structure that the potential relaxed and DFT didn't", "program": "the learned potential PET-MAD", "relaxed_again_from": "r²SCAN", "calculation": "quasi-harmonic phonons in a learned potential", "notes": ["This first-order formula was chosen here over the full quasi-harmonic one because it matched measured expansions better, and this crystal may have been among those compared."], "values": {"mean linear thermal expansion": 21.1}, "minus_measured": {"mean linear thermal expansion": -12.5}, "vCPU_hours": 0.077, "longest_run": "The learned potential PET-MAD, relaxation, and quasi-harmonic phonons in supercells (3-atom unit cell): 59 s on 4 vCPUs (AMD EPYC)"}]}, "without_a_value": [{"methods": ["quasi-harmonic phonons (functional: r2SCAN), on r²SCAN", "quasi-harmonic phonons (functional: PBEsol), on r²SCAN", "quasi-harmonic phonons in a learned potential (potential: PET-OMAD), on r²SCAN", "quasi-harmonic phonons in a learned potential (potential: PET-OMat), on r²SCAN"], "why": "It ran, and gave no value of this that we count. Its report says: By 1000 K its mean length has changed by over 1.7%, beyond which this first-order theory isn't trusted."}]}